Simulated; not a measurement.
{"formula": "Sb2Te3", "space_group": "R-3m", "property": "permittivity and refractive index", "units": {}, "notes": ["The starting structure is a measured one from the Crystallography Open Database, with 5 atoms in the primitive cell.", "A method without structure_from relaxed the crystal itself. Its time sums all of its runs on this crystal, with any search of magnetic orders. A method with structure_from starts from that ground state, whose runs its time leaves out, and so does one with relaxed_again_from, which then relaxes the crystal by its own method. Runs on elements and free atoms, which many crystals share, are mostly left out too. Machines differ, so like runs' times can differ severalfold. K-points are counted before symmetry."], "measured": [{"quantity": "electronic permittivity in the basal plane", "value": 51, "conditions": "in the basal plane, at 300 K", "source": "quoted by Richter et al., Physica Status Solidi B, 1977"}], "calculated": {"GGAs": [{"method": "BLYP", "program": "dft", "structure_from": "BLYP", "calculation": "the dielectric response", "caution": "Some of these results are doubtful; see the notes after them.", "values": {"electronic permittivity in the basal plane": 21.1}, "minus_measured": {"electronic permittivity in the basal plane": -29.9}, "vCPU_hours": 11, "longest_run": "BLYP DFPT Γ-point phonons, permittivity and Born charges with their ground state (5 atoms, 100 k-points, 1,600-point k-mesh for the field's response in a reduced basis): 31 min on 16 vCPUs (Intel Xeon)", "notes_on_the_results": {"notes": ["Its relaxation moved far from the starting structure, so its bonding may differ from the real crystal's.", "In BLYP, whose gaps are usually too narrow, the least direct gap is only 0.89 eV, so the index and the figures that follow from it may be too large.", "Its layers, chains or molecules are all but unbound in this functional, so its volume probably depends on where the relaxation stopped."]}}, {"method": "revPBE", "program": "dft", "structure_from": "revPBE", "calculation": "the dielectric response", "caution": "Some of these results are doubtful; see the notes after them.", "values": {"electronic permittivity in the basal plane": 25.4}, "minus_measured": {"electronic permittivity in the basal plane": -25.6}, "vCPU_hours": 1.8, "longest_run": "revPBE DFPT Γ-point phonons, permittivity and Born charges with their ground state (5 atoms, 98 k-points, 160-point k-mesh for the field's response in a reduced basis): 8.0 min on 4 vCPUs (Intel Xeon)", "notes_on_the_results": {"notes": ["Its relaxation moved far from the starting structure, so its bonding may differ from the real crystal's.", "The k-mesh may be coarse for the vibrations. It wasn't refined further, since a small error in their forces would change the static permittivity by under 4%.", "In revPBE, whose gaps are usually too narrow, the least direct gap is only 0.89 eV, so the index and the figures that follow from it may be too large.", "Its layers, chains or molecules are all but unbound in this functional, so its volume probably depends on where the relaxation stopped."]}}, {"method": "RPBE", "program": "dft", "structure_from": "RPBE", "calculation": "the dielectric response", "caution": "Some of these results are doubtful; see the notes after them.", "values": {"electronic permittivity in the basal plane": 27.1}, "minus_measured": {"electronic permittivity in the basal plane": -23.9}, "vCPU_hours": 3.3, "longest_run": "RPBE DFPT Γ-point phonons, permittivity and Born charges with their ground state (5 atoms, 432 k-points, 1,944-point k-mesh for the field's response in a reduced basis): 11 min on 16 vCPUs (Intel Xeon)", "notes_on_the_results": {"notes": ["Its relaxation moved far from the starting structure, so its bonding may differ from the real crystal's.", "The k-mesh may be coarse for the vibrations. It wasn't refined further, since a small error in their forces would change the static permittivity by under 4%.", "In RPBE, whose gaps are usually too narrow, the least direct gap is only 0.88 eV, so the index and the figures that follow from it may be too large.", "Its layers, chains or molecules are all but unbound in this functional, so its volume probably depends on where the relaxation stopped."]}}], "meta-GGAs": [{"method": "r²SCAN", "program": "dft", "structure_from": "r²SCAN", "calculation": "the dielectric response", "caution": "Some of these results are doubtful; see the notes after them.", "values": {"electronic permittivity in the basal plane": 37.0}, "minus_measured": {"electronic permittivity in the basal plane": -14.0}, "vCPU_hours": 17, "longest_run": "r²SCAN DFPT Γ-point phonons, permittivity and Born charges with their ground state (5 atoms, 338 k-points, 5,400-point non-uniform k-mesh for the field's response in a reduced basis): 65 min on 16 vCPUs (Intel Xeon)", "notes_on_the_results": {"notes": ["In r²SCAN, whose gaps are usually too narrow, the least direct gap is only 0.50 eV, so the index and the figures that follow from it may be too large."]}}, {"method": "r²SCAN", "program": "dft", "structure_from": "r²SCAN+D4", "calculation": "the dielectric response", "caution": "Some of these results are doubtful; see the notes after them.", "values": {"electronic permittivity in the basal plane": 42.4}, "minus_measured": {"electronic permittivity in the basal plane": -8.6}, "vCPU_hours": 21, "longest_run": "r²SCAN DFPT permittivity and Born charges with their ground state (5 atoms, 338 k-points, 10,000-point k-mesh for the field's response in a reduced basis): 39 min on 32 vCPUs (AMD EPYC)", "notes_on_the_results": {"notes": ["In r²SCAN, whose gaps are usually too narrow, the least direct gap is only 0.36 eV, so the index and the figures that follow from it may be too large."]}}, {"method": "r²SCAN+D3", "program": "dft", "structure_from": "r²SCAN+D3", "calculation": "the dielectric response", "caution": "Some of these results are doubtful; see the notes after them.", "values": {"electronic permittivity in the basal plane": 44.7}, "minus_measured": {"electronic permittivity in the basal plane": -6.3}, "vCPU_hours": 55, "longest_run": "r²SCAN+D3 DFPT permittivity and Born charges with their ground state (5 atoms, 968 k-points, 9,216-point k-mesh for the field's response in a reduced basis): 66 min on 32 vCPUs (AMD EPYC)", "notes_on_the_results": {"notes": ["The k-mesh may be coarse for the vibrations. It wasn't refined further, since a small error in their forces would change the static permittivity by under 4%.", "In r²SCAN+D3, whose gaps are usually too narrow, the least direct gap is only 0.31 eV, so the index and the figures that follow from it may be too large."]}}, {"method": "r²SCAN+rVV10 with independent particles and r²SCAN+rVV10's gap", "program": "dft", "structure_from": "r²SCAN+rVV10", "calculation": "an absorption spectrum", "qualified_as": {"electronic permittivity": "a mean over directions"}, "values": {"electronic permittivity": 42.1}, "vCPU_hours": 0.2, "longest_run": "r²SCAN+rVV10 single point with independent-particle optics (5 atoms, 242 k-points, 29 empty bands): 2.8 min on 4 vCPUs (Intel Xeon)"}, {"method": "r²SCAN, on the structure from r²SCAN+rVV10", "program": "dft", "structure_from": "r²SCAN+rVV10", "calculation": "the electrons' response", "values": {"electronic permittivity in the basal plane": 44.6}, "minus_measured": {"electronic permittivity in the basal plane": -6.4}, "vCPU_hours": 64, "longest_run": "r²SCAN DFPT permittivity and Born charges with their ground state (5 atoms, 968 k-points, 14,400-point non-uniform k-mesh for the field's response in a reduced basis): 61 min on 32 vCPUs (AMD EPYC)"}], "hybrid functionals": [{"method": "HSE06", "program": "dft", "structure_from": "HSE06", "calculation": "the dielectric response", "notes": ["The force constants come from a coarser k-mesh than usual, and are corrected by the change that r²SCAN shows between the two."], "values": {"electronic permittivity in the basal plane": 32.4}, "minus_measured": {"electronic permittivity in the basal plane": -18.6}, "vCPU_hours": 21, "longest_run": "HSE06 DFPT Γ-point phonons with their ground state (5 atoms, 121 k-points): 21 min on 32 vCPUs (Intel Xeon)"}, {"method": "HSE06, on the structure from r²SCAN+rVV10", "program": "dft", "structure_from": "r²SCAN+rVV10", "calculation": "the electrons' response", "values": {"electronic permittivity in the basal plane": 39.5}, "minus_measured": {"electronic permittivity in the basal plane": -11.5}, "vCPU_hours": 8.8, "longest_run": "HSE06 DFPT permittivity and Born charges with their ground state (5 atoms, 256 k-points, 3,200-point non-uniform k-mesh for the field's response in a reduced basis, 3×3×3 k-mesh for the exact exchange in that response): 13 min on 32 vCPUs (AMD EPYC)"}, {"method": "HSEsol", "program": "dft", "structure_from": "HSEsol", "calculation": "the dielectric response", "notes": ["The force constants come from a coarser k-mesh than usual, and are corrected by the change that r²SCAN shows between the two."], "values": {"electronic permittivity in the basal plane": 43.5}, "minus_measured": {"electronic permittivity in the basal plane": -7.5}, "vCPU_hours": 21, "longest_run": "HSEsol DFPT permittivity and Born charges with their ground state (5 atoms, 256 k-points, 1,536-point k-mesh for the field's response in a reduced basis, 3×3×3 k-mesh for the exact exchange in that response): 16 min on 32 vCPUs (AMD EPYC)"}, {"method": "r²SCAN+rVV10 with independent particles and HSE06's gap", "program": "dft", "structure_from": "r²SCAN+rVV10", "calculation": "an absorption spectrum", "qualified_as": {"electronic permittivity": "a mean over directions"}, "values": {"electronic permittivity": 38.4}, "vCPU_hours": 0.99, "longest_run": "r²SCAN+rVV10 single point with independent-particle optics (5 atoms, 242 k-points, 29 empty bands): 2.3 min on 4 vCPUs (Intel Xeon)"}], "GW and the Bethe–Salpeter equation": [{"method": "r²SCAN+rVV10 with independent particles and G₀W₀'s gap", "program": "dft", "structure_from": "r²SCAN+rVV10", "calculation": "an absorption spectrum", "qualified_as": {"electronic permittivity": "a mean over directions"}, "values": {"electronic permittivity": 38.1}, "vCPU_hours": 1.6, "longest_run": "G₀W₀@r²SCAN quasiparticle energies with their ground state (5 atoms, 4 k-points, 1,608 bands, 260 eV screening cutoff): 3.9 min on 4 vCPUs (Intel Xeon)"}]}, "without_a_value": [{"methods": ["the dielectric response, on r²SCAN+rVV10"], "why": "It ran, and gave no value of this that we count. Its report says: This tool's values are printed only as calculated, and are too unsure to count as results. In r²SCAN+rVV10 the least direct gap is only 0.29 eV, which is under the limit that we set for relying on the response to a field."}, {"methods": ["a repeat of the dielectric response, on r²SCAN+rVV10"], "why": "It ran, and gave no value of this that we count. Its report says: In r²SCAN+rVV10 the least direct gap is only 0.29 eV, which is under the limit that we set for relying on the response to a field."}, {"methods": ["the dielectric response, on HSE06+D3"], "why": "It ran, and gave no value of this that we count. Its report says: This tool's values are printed only as calculated, and are too unsure to count as results. In HSE06 the least direct gap is under our limit of 0.3 eV, below which the response to a field may not be converged. It has a soft vibration that may be polar, which may need a finer k-mesh than is used for a cell of this size."}, {"methods": ["the dielectric response, on PBE0", "the dielectric response, on B3LYP", "the dielectric response, on r²SCANh", "the dielectric response, on r²SCAN0"], "why": "It ran, and gave no value of this that we count. Its report says: This tool's values are printed only as calculated, and are too unsure to count as results. The response to a field didn't converge with the k-points of our usual mesh, nor with those of a finer one."}, {"methods": ["the dielectric response, on LDA"], "why": "Our set-up doesn't run it: A permittivity needs an insulator, and this crystal has no gap, or almost none. That goes by its ground state in LDA, and not by the real crystal."}, {"methods": ["the dielectric response, on PBEsol"], "why": "Our set-up doesn't run it: A permittivity needs an insulator, and this crystal has no gap, or almost none. That goes by its ground state in PBEsol, and not by the real crystal."}, {"methods": ["the dielectric response, on revPBE+D3"], "why": "Our set-up doesn't run it: A permittivity needs an insulator, and this crystal has no gap, or almost none. That goes by its ground state in revPBE+D3, and not by the real crystal."}, {"methods": ["the electrons' response (functional: pbesol)"], "why": "It ran, and gave no value of this that we count. Its report says: This tool's values are printed only as calculated, and are too unsure to count as results. The response to a field didn't converge with the k-points of our usual mesh, and a run on a finer one gave no result."}, {"methods": ["an absorption spectrum with spin–orbit coupling"], "why": "It ran, and gave no value of this that we count."}, {"methods": ["the dielectric response, on PBE"], "why": "It ran, and gave no value of this that we count. Its report says: This tool's values are printed only as calculated, and are too unsure to count as results. In PBE the least direct gap is only 0.26 eV, which is under the limit that we set for relying on the response to a field."}, {"methods": ["the dielectric response, on PBE+D3"], "why": "Our set-up doesn't run it: A permittivity needs an insulator, and this crystal has no gap, or almost none. That goes by its ground state in PBE+D3, and not by the real crystal."}]}